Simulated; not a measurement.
{"formula": "TbFeO3", "space_group": "Pnma", "property": "magnetic order and moments", "units": {}, "notes": ["A real order can be non-collinear, or repeat over a longer distance than any of the few arrangements that are calculated.", "A calculated order is given here only by its sort, so an antiferromagnetic one may have another pattern than the measured one.", "The measured volume is a single paper's, mostly at room temperature, and other papers' can differ from it by 1 or 2%.", "The starting structure is a measured one from the Crystallography Open Database, with 20 atoms in the primitive cell.", "Our PAW files hold the 4f electrons of Tb in the core, as those of a trivalent ion, so its 4f moments and levels are left out unless a method treats that shell by name.", "The ground states with a U are in r²SCAN+U (U = 2.5 eV on Fe) and PBE+U (U = 3.5 eV on Fe).", "Each ground state has the lowest of a few collinear magnetic orders, which needn't be the real crystal's.", "A method without structure_from relaxed the crystal itself. Its time sums all of its runs on this crystal, with any search of magnetic orders. A method with structure_from starts from that ground state, whose runs its time leaves out, and so does one with relaxed_again_from, which then relaxes the crystal by its own method. Runs on elements and free atoms, which many crystals share, are mostly left out too. Machines differ, so like runs' times can differ severalfold. K-points are counted before symmetry."], "measured": [{"quantity": "magnetic order of Tb", "value": "antiferromagnetic", "conditions": "of the Tb moments, with Fe in a G-type pattern and Tb also antiferromagnetic, by neutron diffraction, on a single crystal", "source": "Artyukhin et al., arXiv:1103.4275, 2011", "remark": "The calculation holds the 4f electrons of Tb in the core, and so leaves out their moments."}], "calculated": {"the local density approximation": [{"method": "LDA, among collinear orders", "program": "dft", "notes": ["The ground state's runs didn't search the filling of the open d or f shell, so a state of lower energy, perhaps with a gap, may have been missed."], "values": {"magnetic order of Tb": "ferromagnetic"}, "volume_above_measured_percent": -13.3, "vCPU_hours": 12, "longest_run": "LDA relaxation (80 atoms, 48 k-points, spin-polarised, 6 steps): 10 min on 16 vCPUs (AMD EPYC)"}], "GGAs": [{"method": "BLYP, among collinear orders", "program": "dft", "values": {"magnetic order of Tb": "antiferromagnetic"}, "volume_above_measured_percent": 4.6, "vCPU_hours": 9.1, "longest_run": "BLYP relaxation (40 atoms, 80 k-points, spin-polarised, 10 steps): 7.4 min on 16 vCPUs (AMD EPYC)"}, {"method": "PBE, among collinear orders", "program": "dft", "values": {"magnetic order of Tb": "antiferromagnetic"}, "volume_above_measured_percent": 1.1, "vCPU_hours": 3.9, "longest_run": "PBE relaxation (20 atoms, 180 k-points, spin-polarised, 11 steps): 2.4 min on 16 vCPUs (AMD EPYC)"}, {"method": "PBEsol, among collinear orders", "program": "dft", "values": {"magnetic order of Tb": "antiferromagnetic"}, "volume_above_measured_percent": -3.1, "vCPU_hours": 30, "longest_run": "PBEsol relaxation (20 atoms, 200 k-points, spin-polarised, 10 steps): 19 min on 32 vCPUs (Intel Xeon)"}, {"method": "revPBE, among collinear orders", "program": "dft", "values": {"magnetic order of Tb": "antiferromagnetic"}, "volume_above_measured_percent": 3.3, "vCPU_hours": 6.2, "longest_run": "revPBE relaxation (20 atoms, 180 k-points, spin-polarised, 12 steps): 4.1 min on 16 vCPUs (Intel Xeon)"}, {"method": "RPBE, among collinear orders", "program": "dft", "values": {"magnetic order of Tb": "antiferromagnetic"}, "volume_above_measured_percent": 4.2, "vCPU_hours": 3.5, "longest_run": "RPBE relaxation (20 atoms, 180 k-points, spin-polarised, 11 steps): 2.0 min on 16 vCPUs (AMD EPYC)"}], "GGAs with dispersion forces": [{"method": "PBE+D3, among collinear orders", "program": "dft", "values": {"magnetic order of Tb": "antiferromagnetic"}, "volume_above_measured_percent": -0.7, "vCPU_hours": 8.5, "longest_run": "PBE+D3 relaxation (20 atoms, 200 k-points, spin-polarised, 11 steps): 10 min on 16 vCPUs (Intel Xeon)"}, {"method": "revPBE+D3, among collinear orders", "program": "dft", "values": {"magnetic order of Tb": "antiferromagnetic"}, "volume_above_measured_percent": -0.2, "vCPU_hours": 5.1, "longest_run": "revPBE+D3 single point (40 atoms, 48 k-points, spin-polarised, light settings): 3.4 min on 16 vCPUs (Intel Xeon)"}], "meta-GGAs": [{"method": "r²SCAN+D3, among collinear orders", "program": "dft", "values": {"magnetic order of Tb": "antiferromagnetic"}, "volume_above_measured_percent": -1.8, "vCPU_hours": 2.5, "longest_run": "r²SCAN+D3 single point (20 atoms, 64 k-points, spin-polarised, light settings): 79 s on 4 vCPUs (Intel Xeon)"}, {"method": "r²SCAN+D4, among collinear orders", "program": "dft", "values": {"magnetic order of Tb": "antiferromagnetic"}, "volume_above_measured_percent": -1.7, "vCPU_hours": 2.3, "longest_run": "r²SCAN+D4 relaxation (20 atoms, 90 k-points, spin-polarised, 6 steps): 67 s on 16 vCPUs (AMD EPYC)"}, {"method": "r²SCAN+rVV10, among collinear orders", "program": "dft", "values": {"magnetic order of Tb": "antiferromagnetic"}, "volume_above_measured_percent": -2.0, "vCPU_hours": 2.7, "longest_run": "r²SCAN+rVV10 relaxation (20 atoms, 54 k-points, spin-polarised, 8 steps): 64 s on 16 vCPUs (AMD EPYC)"}, {"method": "r²SCAN, among collinear orders", "program": "dft", "values": {"magnetic order of Tb": "antiferromagnetic"}, "volume_above_measured_percent": -1.1, "vCPU_hours": 2.3, "longest_run": "r²SCAN relaxation (20 atoms, 36 k-points, spin-polarised, 7 steps): 45 s on 16 vCPUs (Intel Xeon)"}], "functionals with a Hubbard U": [{"method": "PBE+U, among collinear orders", "program": "dft", "values": {"magnetic order of Tb": "antiferromagnetic"}, "volume_above_measured_percent": 2.5, "vCPU_hours": 4.1, "longest_run": "PBE+U relaxation, with its SCF unconverged (20 atoms, 36 k-points, spin-polarised, 4 steps): 5.2 min on 4 vCPUs (Intel Xeon)"}, {"method": "r²SCAN+U, among collinear orders", "program": "dft", "values": {"magnetic order of Tb": "antiferromagnetic"}, "volume_above_measured_percent": -0.4, "vCPU_hours": 2.3, "longest_run": "r²SCAN+U single point (20 atoms, 54 k-points, spin-polarised): 2.9 min on 4 vCPUs (AMD EPYC)"}], "hybrid functionals": [{"method": "B3LYP, among a few collinear orders from r²SCAN's search", "program": "dft", "values": {"magnetic order of Tb": "antiferromagnetic"}, "volume_above_measured_percent": 2.0, "vCPU_hours": 11, "longest_run": "B3LYP relaxation (20 atoms, 24 k-points, spin-polarised, 6 steps): 9.5 min on 16 vCPUs (AMD EPYC)"}, {"method": "HSE06+D3, among a few collinear orders from r²SCAN's search", "program": "dft", "values": {"magnetic order of Tb": "antiferromagnetic"}, "volume_above_measured_percent": -2.9, "vCPU_hours": 9.3, "longest_run": "HSE06+D3 relaxation (20 atoms, 24 k-points, spin-polarised, 6 steps): 6.2 min on 16 vCPUs (AMD EPYC)"}, {"method": "HSE06, among a few collinear orders from r²SCAN's search", "program": "dft", "values": {"magnetic order of Tb": "antiferromagnetic"}, "volume_above_measured_percent": -0.9, "vCPU_hours": 9.4, "longest_run": "HSE06 relaxation (20 atoms, 24 k-points, spin-polarised, 5 steps): 6.4 min on 16 vCPUs (AMD EPYC)"}, {"method": "HSEsol, among a few collinear orders from r²SCAN's search", "program": "dft", "values": {"magnetic order of Tb": "antiferromagnetic"}, "volume_above_measured_percent": -3.4, "vCPU_hours": 8.5, "longest_run": "HSEsol relaxation (20 atoms, 24 k-points, spin-polarised, 6 steps): 6.8 min on 16 vCPUs (AMD EPYC)"}, {"method": "PBE0, among a few collinear orders from r²SCAN's search", "program": "dft", "values": {"magnetic order of Tb": "antiferromagnetic"}, "volume_above_measured_percent": -0.9, "vCPU_hours": 8.4, "longest_run": "PBE0 relaxation (20 atoms, 24 k-points, spin-polarised, 5 steps): 6.0 min on 16 vCPUs (AMD EPYC)"}, {"method": "r²SCAN0, among a few collinear orders from r²SCAN's search", "program": "dft", "values": {"magnetic order of Tb": "antiferromagnetic"}, "volume_above_measured_percent": -2.1, "vCPU_hours": 9.7, "longest_run": "r²SCAN0 relaxation (20 atoms, 24 k-points, spin-polarised, 5 steps): 9.3 min on 16 vCPUs (Intel Xeon)"}, {"method": "r²SCANh, among a few collinear orders from r²SCAN's search", "program": "dft", "values": {"magnetic order of Tb": "antiferromagnetic"}, "volume_above_measured_percent": -1.5, "vCPU_hours": 7.1, "longest_run": "r²SCANh relaxation (20 atoms, 24 k-points, spin-polarised, 4 steps): 4.6 min on 16 vCPUs (AMD EPYC)"}]}}